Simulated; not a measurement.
{"formula": "CuBr", "space_group": "F-43m", "property": "permittivity and refractive index", "units": {}, "notes": ["A static permittivity can change greatly with temperature where a phonon is soft.", "An index that is measured with visible or near-infrared light lies above its long-wavelength limit, and the more so the nearer the light is to the gap.", "The starting structure is a measured one from the Crystallography Open Database, with 2 atoms in the primitive cell.", "A method without structure_from relaxed the crystal itself. Its time sums all of its runs on this crystal, with any search of magnetic orders. A method with structure_from starts from that ground state, whose runs its time leaves out, and so does one with relaxed_again_from, which then relaxes the crystal by its own method. Runs on elements and free atoms, which many crystals share, are mostly left out too. Machines differ, so like runs' times can differ severalfold. K-points are counted before symmetry."], "caution": "Some of these results are doubtful; see the notes after them.", "measured": [{"quantity": "static permittivity", "value": 6.2, "conditions": "at 80 K, from the polariton dispersion, on a single crystal", "source": "Vardeny and Brafman, Physical Review B, 1980"}, {"quantity": "electronic permittivity", "value": 4.06, "source": "quoted by Vardeny and Brafman, Physical Review B, 1980"}, {"quantity": "refractive index", "value": 2.116, "conditions": "for light of 589 nm, at room temperature", "source": "quoted by Wikipedia"}], "calculated": {"the local density approximation": [{"method": "LDA", "program": "dft", "structure_from": "LDA", "calculation": "the dielectric response", "qualified_as": {"refractive index": "of the electrons alone, at long wavelengths; not at the measured wavelength"}, "caution": "Some of these results are doubtful; see the notes after them.", "values": {"static permittivity": 8.41, "electronic permittivity": 6.76, "refractive index": 2.6}, "minus_measured": {"static permittivity": 2.21, "electronic permittivity": 2.7}, "vCPU_hours": 0.15, "longest_run": "LDA DFPT Γ-point phonons, permittivity and Born charges with their ground state (2 atoms, 1,024 k-points, 4,704-point non-uniform k-mesh for the field's response in a reduced basis): 2.2 min on 4 vCPUs (Intel Xeon)", "notes_on_the_results": {"notes": ["In LDA, whose gaps are usually too narrow, the least direct gap is only 0.46 eV, so the index and the figures that follow from it may be too large."]}}], "GGAs": [{"method": "BLYP", "program": "dft", "structure_from": "BLYP", "calculation": "the dielectric response", "qualified_as": {"refractive index": "of the electrons alone, at long wavelengths; not at the measured wavelength"}, "caution": "Some of these results are doubtful; see the notes after them.", "values": {"static permittivity": 11.8, "electronic permittivity": 6.2, "refractive index": 2.49}, "minus_measured": {"static permittivity": 5.6, "electronic permittivity": 2.14}, "vCPU_hours": 0.088, "longest_run": "BLYP DFPT Γ-point phonons, permittivity and Born charges with their ground state (2 atoms, 9×9×9 k-mesh, 12×12×12 non-uniform k-mesh for the field's response in a reduced basis): 79 s on 4 vCPUs (Intel Xeon)", "notes_on_the_results": {"notes": ["In BLYP, whose gaps are usually too narrow, the least direct gap is only 0.38 eV, so the index and the figures that follow from it may be too large."]}}, {"method": "PBE", "program": "dft", "structure_from": "PBE", "calculation": "the dielectric response", "qualified_as": {"refractive index": "of the electrons alone, at long wavelengths; not at the measured wavelength"}, "caution": "Some of these results are doubtful; see the notes after them.", "values": {"static permittivity": 9.54, "electronic permittivity": 6.3, "refractive index": 2.51}, "minus_measured": {"static permittivity": 3.34, "electronic permittivity": 2.24}, "vCPU_hours": 0.034, "longest_run": "PBE DFPT Γ-point phonons, permittivity and Born charges with their ground state (2 atoms, 9×9×9 k-mesh, 12×12×12 non-uniform k-mesh for the field's response in a reduced basis): 31 s on 4 vCPUs (Intel Xeon)", "notes_on_the_results": {"notes": ["In PBE, whose gaps are usually too narrow, the least direct gap is only 0.43 eV, so the index and the figures that follow from it may be too large."]}}, {"method": "PBEsol", "program": "dft", "structure_from": "PBEsol", "calculation": "the dielectric response", "qualified_as": {"refractive index": "of the electrons alone, at long wavelengths; not at the measured wavelength"}, "caution": "Some of these results are doubtful; see the notes after them.", "values": {"static permittivity": 8.72, "electronic permittivity": 6.67, "refractive index": 2.58}, "minus_measured": {"static permittivity": 2.52, "electronic permittivity": 2.61}, "vCPU_hours": 0.46, "longest_run": "PBEsol DFPT Γ-point phonons, permittivity and Born charges with their ground state (2 atoms, 1,024 k-points, 4,704-point non-uniform k-mesh for the field's response in a reduced basis): 6.8 min on 4 vCPUs (Intel Xeon)", "notes_on_the_results": {"notes": ["In PBEsol, whose gaps are usually too narrow, the least direct gap is only 0.43 eV, so the index and the figures that follow from it may be too large."]}}, {"method": "PBEsol", "program": "dft", "structure_from": "r²SCAN", "calculation": "the electrons' response", "qualified_as": {"electronic permittivity": "on the structure from r²SCAN", "refractive index": "on the structure from r²SCAN, of the electrons alone, at long wavelengths; not at the measured wavelength"}, "values": {"electronic permittivity": 6.81, "refractive index": 2.61}, "minus_measured": {"electronic permittivity": 2.75}, "vCPU_hours": 0.033, "longest_run": "PBEsol DFPT permittivity and Born charges with their ground state (2 atoms, 8×8×8 k-mesh, 10×10×10 non-uniform k-mesh for the field's response in a reduced basis): 29 s on 4 vCPUs (Intel Xeon)"}, {"method": "revPBE", "program": "dft", "structure_from": "revPBE", "calculation": "the dielectric response", "qualified_as": {"refractive index": "of the electrons alone, at long wavelengths; not at the measured wavelength"}, "caution": "Some of these results are doubtful; see the notes after them.", "values": {"static permittivity": 10.2, "electronic permittivity": 5.9, "refractive index": 2.43}, "minus_measured": {"static permittivity": 4.0, "electronic permittivity": 1.84}, "vCPU_hours": 0.059, "longest_run": "revPBE DFPT Γ-point phonons, permittivity and Born charges with their ground state (2 atoms, 9×9×9 k-mesh, 12×12×12 non-uniform k-mesh for the field's response in a reduced basis): 53 s on 4 vCPUs (Intel Xeon)", "notes_on_the_results": {"notes": ["In revPBE, whose gaps are usually too narrow, the least direct gap is only 0.48 eV, so the index and the figures that follow from it may be too large."]}}, {"method": "RPBE", "program": "dft", "structure_from": "RPBE", "calculation": "the dielectric response", "qualified_as": {"refractive index": "of the electrons alone, at long wavelengths; not at the measured wavelength"}, "caution": "Some of these results are doubtful; see the notes after them.", "values": {"static permittivity": 10.7, "electronic permittivity": 5.76, "refractive index": 2.4}, "minus_measured": {"static permittivity": 4.5, "electronic permittivity": 1.7}, "vCPU_hours": 0.14, "longest_run": "RPBE DFPT Γ-point phonons, permittivity and Born charges with their ground state (2 atoms, 9×9×9 k-mesh, 12×12×12 non-uniform k-mesh for the field's response in a reduced basis): 2.1 min on 4 vCPUs (Intel Xeon)", "notes_on_the_results": {"notes": ["In RPBE, whose gaps are usually too narrow, the least direct gap is only 0.49 eV, so the index and the figures that follow from it may be too large."]}}], "GGAs with dispersion forces": [{"method": "PBE+D3", "program": "dft", "structure_from": "PBE+D3", "calculation": "the dielectric response", "qualified_as": {"refractive index": "of the electrons alone, at long wavelengths; not at the measured wavelength"}, "caution": "Some of these results are doubtful; see the notes after them.", "values": {"static permittivity": 8.36, "electronic permittivity": 6.21, "refractive index": 2.49}, "minus_measured": {"static permittivity": 2.16, "electronic permittivity": 2.15}, "vCPU_hours": 0.22, "longest_run": "PBE+D3 DFPT Γ-point phonons, permittivity and Born charges with their ground state (2 atoms, 1,024 k-points, 4,704-point non-uniform k-mesh for the field's response in a reduced basis): 3.3 min on 4 vCPUs (Intel Xeon)", "notes_on_the_results": {"notes": ["In PBE+D3, whose gaps are usually too narrow, the least direct gap is only 0.51 eV, so the index and the figures that follow from it may be too large."]}}, {"method": "revPBE+D3", "program": "dft", "structure_from": "revPBE+D3", "calculation": "the dielectric response", "qualified_as": {"refractive index": "of the electrons alone, at long wavelengths; not at the measured wavelength"}, "caution": "Some of these results are doubtful; see the notes after them.", "values": {"static permittivity": 7.71, "electronic permittivity": 5.89, "refractive index": 2.43}, "minus_measured": {"static permittivity": 1.51, "electronic permittivity": 1.83}, "vCPU_hours": 0.57, "longest_run": "revPBE+D3 DFPT Γ-point phonons, permittivity and Born charges with their ground state (2 atoms, 1,024 k-points, 4,056-point k-mesh for the field's response in a reduced basis): 8.6 min on 4 vCPUs (Intel Xeon)", "notes_on_the_results": {"notes": ["In revPBE+D3, whose gaps are usually too narrow, the least direct gap is only 0.64 eV, so the index and the figures that follow from it may be too large."]}}], "meta-GGAs": [{"method": "r²SCAN", "program": "dft", "structure_from": "r²SCAN", "calculation": "the dielectric response", "qualified_as": {"refractive index": "of the electrons alone, at long wavelengths; not at the measured wavelength"}, "caution": "Some of these results are doubtful; see the notes after them.", "values": {"static permittivity": 7.29, "electronic permittivity": 5.1, "refractive index": 2.26}, "minus_measured": {"static permittivity": 1.09, "electronic permittivity": 1.04}, "vCPU_hours": 0.049, "longest_run": "r²SCAN DFPT Γ-point phonons, permittivity and Born charges with their ground state (2 atoms, 8×8×8 k-mesh, 8×8×8 k-mesh for the field's response in a reduced basis): 44 s on 4 vCPUs (Intel Xeon)", "notes_on_the_results": {"notes": ["In r²SCAN, whose gaps are usually too narrow, the least direct gap is only 0.90 eV, so the index and the figures that follow from it may be too large."]}}, {"method": "r²SCAN", "program": "dft", "structure_from": "r²SCAN+rVV10", "calculation": "the dielectric response", "qualified_as": {"refractive index": "of the electrons alone, at long wavelengths; not at the measured wavelength"}, "caution": "Some of these results are doubtful; see the notes after them.", "values": {"electronic permittivity": 5.12, "refractive index": 2.26}, "minus_measured": {"electronic permittivity": 1.06}, "vCPU_hours": 0.14, "longest_run": "r²SCAN DFPT permittivity and Born charges with their ground state (2 atoms, 8×8×8 k-mesh, 8×8×8 k-mesh for the field's response in a reduced basis): 79 s on 4 vCPUs (Intel Xeon)", "time_is_shared_with": ["r²SCAN+rVV10"], "notes_on_the_results": {"notes": ["In r²SCAN, whose gaps are usually too narrow, the least direct gap is only 0.88 eV, so the index and the figures that follow from it may be too large."]}}, {"method": "r²SCAN", "program": "dft", "structure_from": "r²SCAN+D4", "calculation": "the dielectric response", "qualified_as": {"refractive index": "of the electrons alone, at long wavelengths; not at the measured wavelength"}, "caution": "Some of these results are doubtful; see the notes after them.", "values": {"electronic permittivity": 5.12, "refractive index": 2.26}, "minus_measured": {"electronic permittivity": 1.06}, "vCPU_hours": 0.048, "longest_run": "r²SCAN DFPT permittivity and Born charges with their ground state (2 atoms, 8×8×8 k-mesh, 8×8×8 k-mesh for the field's response in a reduced basis): 28 s on 4 vCPUs (Intel Xeon)", "time_is_shared_with": ["r²SCAN+D4"], "notes_on_the_results": {"notes": ["In r²SCAN, whose gaps are usually too narrow, the least direct gap is only 0.93 eV, so the index and the figures that follow from it may be too large."]}}, {"method": "r²SCAN with independent particles and r²SCAN's gap", "program": "dft", "structure_from": "r²SCAN", "calculation": "an absorption spectrum", "qualified_as": {"refractive index": "at long wavelengths; not at the measured wavelength"}, "values": {"electronic permittivity": 5.28, "refractive index": 2.3}, "minus_measured": {"electronic permittivity": 1.22}, "vCPU_hours": 0.022, "longest_run": "r²SCAN single point with independent-particle optics (2 atoms, 9×9×9 k-mesh, 10 empty bands): 14 s on 4 vCPUs (Intel Xeon)"}, {"method": "r²SCAN+D3", "program": "dft", "structure_from": "r²SCAN+D3", "calculation": "the dielectric response", "qualified_as": {"refractive index": "of the electrons alone, at long wavelengths; not at the measured wavelength"}, "caution": "Some of these results are doubtful; see the notes after them.", "values": {"static permittivity": 7.0, "electronic permittivity": 5.12, "refractive index": 2.26}, "minus_measured": {"static permittivity": 0.8, "electronic permittivity": 1.06}, "vCPU_hours": 0.042, "longest_run": "r²SCAN+D3 DFPT Γ-point phonons, permittivity and Born charges with their ground state (2 atoms, 8×8×8 k-mesh, 8×8×8 k-mesh for the field's response in a reduced basis): 38 s on 4 vCPUs (Intel Xeon)", "notes_on_the_results": {"notes": ["In r²SCAN+D3, whose gaps are usually too narrow, the least direct gap is only 0.95 eV, so the index and the figures that follow from it may be too large."]}}, {"method": "r²SCAN+D4", "program": "dft", "structure_from": "r²SCAN+D4", "calculation": "the dielectric response", "caution": "Some of these results are doubtful; see the notes after them.", "values": {"static permittivity": 7.07}, "minus_measured": {"static permittivity": 0.87}, "vCPU_hours": 0.048, "longest_run": "r²SCAN DFPT permittivity and Born charges with their ground state (2 atoms, 8×8×8 k-mesh, 8×8×8 k-mesh for the field's response in a reduced basis): 28 s on 4 vCPUs (Intel Xeon)", "time_is_shared_with": ["r²SCAN"], "notes_on_the_results": {"notes": ["In r²SCAN, whose gaps are usually too narrow, the least direct gap is only 0.93 eV, so the index and the figures that follow from it may be too large."]}}, {"method": "r²SCAN+rVV10", "program": "dft", "structure_from": "r²SCAN+rVV10", "calculation": "the dielectric response", "caution": "Some of these results are doubtful; see the notes after them.", "values": {"static permittivity": 7.0}, "minus_measured": {"static permittivity": 0.8}, "vCPU_hours": 0.14, "longest_run": "r²SCAN DFPT permittivity and Born charges with their ground state (2 atoms, 8×8×8 k-mesh, 8×8×8 k-mesh for the field's response in a reduced basis): 79 s on 4 vCPUs (Intel Xeon)", "time_is_shared_with": ["r²SCAN"], "notes_on_the_results": {"notes": ["In r²SCAN, whose gaps are usually too narrow, the least direct gap is only 0.88 eV, so the index and the figures that follow from it may be too large."]}}], "hybrid functionals": [{"method": "B3LYP", "program": "dft", "structure_from": "B3LYP", "calculation": "the dielectric response", "qualified_as": {"refractive index": "of the electrons alone, at long wavelengths; not at the measured wavelength"}, "values": {"static permittivity": 7.66, "electronic permittivity": 4.07, "refractive index": 2.02}, "minus_measured": {"static permittivity": 1.46, "electronic permittivity": 0.01}, "vCPU_hours": 1.8, "longest_run": "B3LYP DFPT Γ-point phonons with their ground state (2 atoms, 9×9×9 k-mesh): 4.8 min on 16 vCPUs (Intel Xeon)"}, {"method": "HSE06", "program": "dft", "structure_from": "HSE06", "calculation": "the dielectric response", "qualified_as": {"refractive index": "of the electrons alone, at long wavelengths; not at the measured wavelength"}, "values": {"static permittivity": 6.57, "electronic permittivity": 4.16, "refractive index": 2.04}, "minus_measured": {"static permittivity": 0.37, "electronic permittivity": 0.1}, "vCPU_hours": 0.73, "longest_run": "HSE06 DFPT permittivity and Born charges with their ground state (2 atoms, 6×6×6 k-mesh, 6×6×6 k-mesh for the field's response in a reduced basis, 3×3×3 k-mesh for the exact exchange in that response): 1.9 min on 16 vCPUs (Intel Xeon)"}, {"method": "HSE06", "program": "dft", "structure_from": "r²SCAN", "calculation": "the electrons' response", "qualified_as": {"electronic permittivity": "on the structure from r²SCAN", "refractive index": "on the structure from r²SCAN, of the electrons alone, at long wavelengths; not at the measured wavelength"}, "values": {"electronic permittivity": 4.26, "refractive index": 2.06}, "minus_measured": {"electronic permittivity": 0.2}, "vCPU_hours": 0.63, "longest_run": "HSE06 DFPT permittivity and Born charges with their ground state (2 atoms, 6×6×6 k-mesh, 6×6×6 k-mesh for the field's response in a reduced basis, 3×3×3 k-mesh for the exact exchange in that response): 2.3 min on 16 vCPUs (Intel Xeon)"}, {"method": "HSE06+D3", "program": "dft", "structure_from": "HSE06+D3", "calculation": "the dielectric response", "qualified_as": {"refractive index": "of the electrons alone, at long wavelengths; not at the measured wavelength"}, "values": {"static permittivity": 5.93, "electronic permittivity": 4.3, "refractive index": 2.07}, "minus_measured": {"static permittivity": -0.27, "electronic permittivity": 0.24}, "vCPU_hours": 0.61, "longest_run": "HSE06 DFPT permittivity and Born charges with their ground state (2 atoms, 6×6×6 k-mesh, 6×6×6 k-mesh for the field's response in a reduced basis, 3×3×3 k-mesh for the exact exchange in that response): 81 s on 16 vCPUs (Intel Xeon)"}, {"method": "HSEsol", "program": "dft", "structure_from": "HSEsol", "calculation": "the dielectric response", "qualified_as": {"refractive index": "of the electrons alone, at long wavelengths; not at the measured wavelength"}, "values": {"static permittivity": 6.18, "electronic permittivity": 4.38, "refractive index": 2.09}, "minus_measured": {"static permittivity": -0.02, "electronic permittivity": 0.32}, "vCPU_hours": 0.92, "longest_run": "HSEsol DFPT permittivity and Born charges with their ground state (2 atoms, 6×6×6 k-mesh, 6×6×6 k-mesh for the field's response in a reduced basis, 3×3×3 k-mesh for the exact exchange in that response): 2.4 min on 16 vCPUs (Intel Xeon)"}, {"method": "PBE0", "program": "dft", "structure_from": "PBE0", "calculation": "the dielectric response", "qualified_as": {"refractive index": "of the electrons alone, at long wavelengths; not at the measured wavelength"}, "values": {"static permittivity": 6.49, "electronic permittivity": 4.1, "refractive index": 2.03}, "minus_measured": {"static permittivity": 0.29, "electronic permittivity": 0.04}, "vCPU_hours": 0.96, "longest_run": "PBE0 DFPT Γ-point phonons with their ground state (2 atoms, 8×8×8 k-mesh): 3.0 min on 16 vCPUs (Intel Xeon)"}, {"method": "r²SCAN with independent particles and HSE06's gap", "program": "dft", "structure_from": "r²SCAN", "calculation": "an absorption spectrum", "values": {"electronic permittivity": 4.46}, "minus_measured": {"electronic permittivity": 0.4}, "vCPU_hours": 0.046, "longest_run": "r²SCAN single point with independent-particle optics (2 atoms, 9×9×9 k-mesh, 10 empty bands): 15 s on 4 vCPUs (Intel Xeon)", "time_is_shared_with": ["r²SCAN with independent particles and HSE06's gap, at 589 nm", "r²SCAN with independent particles and HSE06's gap, at long wavelengths"]}, {"method": "r²SCAN with independent particles and HSE06's gap, at 589 nm", "program": "dft", "structure_from": "r²SCAN", "calculation": "an absorption spectrum", "values": {"refractive index": 2.28}, "minus_measured": {"refractive index": 0.16}, "vCPU_hours": 0.046, "longest_run": "r²SCAN single point with independent-particle optics (2 atoms, 9×9×9 k-mesh, 10 empty bands): 15 s on 4 vCPUs (Intel Xeon)", "time_is_shared_with": ["r²SCAN with independent particles and HSE06's gap", "r²SCAN with independent particles and HSE06's gap, at long wavelengths"]}, {"method": "r²SCAN with independent particles and HSE06's gap, at long wavelengths", "program": "dft", "structure_from": "r²SCAN", "calculation": "an absorption spectrum", "qualified_as": {"refractive index": "not at the measured wavelength"}, "values": {"refractive index": 2.11}, "vCPU_hours": 0.046, "longest_run": "r²SCAN single point with independent-particle optics (2 atoms, 9×9×9 k-mesh, 10 empty bands): 15 s on 4 vCPUs (Intel Xeon)", "time_is_shared_with": ["r²SCAN with independent particles and HSE06's gap", "r²SCAN with independent particles and HSE06's gap, at 589 nm"]}, {"method": "r²SCAN0", "program": "dft", "structure_from": "r²SCAN0", "calculation": "the dielectric response", "qualified_as": {"refractive index": "of the electrons alone, at long wavelengths; not at the measured wavelength"}, "values": {"static permittivity": 6.03, "electronic permittivity": 3.96, "refractive index": 1.99}, "minus_measured": {"static permittivity": -0.17, "electronic permittivity": -0.1}, "vCPU_hours": 0.41, "longest_run": "r²SCAN0 DFPT Γ-point phonons with their ground state (2 atoms, 8×8×8 k-mesh): 70 s on 16 vCPUs (Intel Xeon)"}, {"method": "r²SCANh", "program": "dft", "structure_from": "r²SCANh", "calculation": "the dielectric response", "qualified_as": {"refractive index": "of the electrons alone, at long wavelengths; not at the measured wavelength"}, "values": {"static permittivity": 6.56, "electronic permittivity": 4.45, "refractive index": 2.11}, "minus_measured": {"static permittivity": 0.36, "electronic permittivity": 0.39}, "vCPU_hours": 0.6, "longest_run": "r²SCANh DFPT Γ-point phonons with their ground state (2 atoms, 8×8×8 k-mesh): 64 s on 16 vCPUs (Intel Xeon)"}], "GW and the Bethe–Salpeter equation": [{"method": "r²SCAN with independent particles and G₀W₀'s gap", "program": "dft", "structure_from": "r²SCAN", "calculation": "an absorption spectrum", "values": {"electronic permittivity": 4.35}, "minus_measured": {"electronic permittivity": 0.29}, "vCPU_hours": 1.2, "longest_run": "G₀W₀@r²SCAN quasiparticle energies with their ground state (2 atoms, 9×9×9 k-mesh, 116 bands, 100 eV screening cutoff): 11 min on 4 vCPUs (Intel Xeon)", "time_is_shared_with": ["r²SCAN with independent particles and G₀W₀'s gap, at 589 nm", "r²SCAN with independent particles and G₀W₀'s gap, at long wavelengths"], "notes_on_the_results": {"notes": ["The compact d levels of Cu converge very slowly with the basis in GW, so where they form a band edge, the gap rests on the DFT code's correction for that basis, and may be off by a few tenths of an eV."]}}, {"method": "r²SCAN with independent particles and G₀W₀'s gap, at 589 nm", "program": "dft", "structure_from": "r²SCAN", "calculation": "an absorption spectrum", "notes": ["A shift to G₀W₀'s gap, with no excitons to draw the absorption back down, tends to make the index and its dispersion too low, most where the gap is wide."], "values": {"refractive index": 2.19}, "minus_measured": {"refractive index": 0.07}, "vCPU_hours": 1.2, "longest_run": "G₀W₀@r²SCAN quasiparticle energies with their ground state (2 atoms, 9×9×9 k-mesh, 116 bands, 100 eV screening cutoff): 11 min on 4 vCPUs (Intel Xeon)", "time_is_shared_with": ["r²SCAN with independent particles and G₀W₀'s gap", "r²SCAN with independent particles and G₀W₀'s gap, at long wavelengths"], "notes_on_the_results": {"notes": ["The compact d levels of Cu converge very slowly with the basis in GW, so where they form a band edge, the gap rests on the DFT code's correction for that basis, and may be off by a few tenths of an eV."]}}, {"method": "r²SCAN with independent particles and G₀W₀'s gap, at long wavelengths", "program": "dft", "structure_from": "r²SCAN", "calculation": "an absorption spectrum", "qualified_as": {"refractive index": "not at the measured wavelength"}, "notes": ["A shift to G₀W₀'s gap, with no excitons to draw the absorption back down, tends to make the index and its dispersion too low, most where the gap is wide."], "values": {"refractive index": 2.08}, "vCPU_hours": 1.2, "longest_run": "G₀W₀@r²SCAN quasiparticle energies with their ground state (2 atoms, 9×9×9 k-mesh, 116 bands, 100 eV screening cutoff): 11 min on 4 vCPUs (Intel Xeon)", "time_is_shared_with": ["r²SCAN with independent particles and G₀W₀'s gap", "r²SCAN with independent particles and G₀W₀'s gap, at 589 nm"], "notes_on_the_results": {"notes": ["The compact d levels of Cu converge very slowly with the basis in GW, so where they form a band edge, the gap rests on the DFT code's correction for that basis, and may be off by a few tenths of an eV."]}}]}, "without_a_value": [{"methods": ["a repeat of the dielectric response, on r²SCAN"], "why": "It ran, and gave no value of this that we count."}], "notes_on_the_results": {"notes_on_several_methods": [{"methods": ["LDA", "BLYP", "PBE", "PBEsol, on the structure from PBEsol", "revPBE", "RPBE", "PBE+D3", "revPBE+D3", "r²SCAN, on the structure from r²SCAN", "r²SCAN+D3"], "note": "The k-mesh may be coarse for the vibrations. It wasn't refined further, since a small error in their forces would change the static permittivity by under 4%."}]}}